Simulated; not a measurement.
{"formula": "InAs", "space_group": "F-43m", "property": "formation and cohesive energy", "units": {"formation energy": "eV per atom", "cohesive energy": "eV per atom"}, "notes": ["A measured enthalpy of formation is usually for about 298 K, and from the elements in their standard states. It includes zero-point motion and the heat that the compound and its elements take up from 0 K, which a calculated formation energy leaves out.", "A measured cohesive energy includes spin–orbit coupling, which usually lowers it, and which matters only with heavier elements. Zero-point motion, which a calculated one leaves out, lowers it too, unless that has been taken out.", "The starting structure is a measured one from the Crystallography Open Database, with 2 atoms in the primitive cell.", "A method without structure_from relaxed the crystal itself. Its time sums all of its runs on this crystal, with any search of magnetic orders. A method with structure_from starts from that ground state, whose runs its time leaves out, and so does one with relaxed_again_from, which then relaxes the crystal by its own method. Runs on elements and free atoms, which many crystals share, are mostly left out too. Machines differ, so like runs' times can differ severalfold. K-points are counted before symmetry."], "measured": [{"quantity": "enthalpy of formation", "value": -0.311, "conditions": "at 298 K, by tin solution calorimetry, taken here to be of the form with space group F-43m", "source": "Yamaguchi et al., Materials Transactions, JIM, 1994"}, {"quantity": "cohesive energy", "value": 3.08, "conditions": "with the zero-point energy taken out", "source": "quoted by Jana and Śmiga, arXiv:2611.38481, 2026"}], "calculated": {"learned potentials": [{"method": "MACE-MPA-0 (a learned potential that was trained on PBE), at its own relaxed structure and not DFT's", "program": "UPET 0.3.1; MACE 0.3.16; ASE 3.30", "values": {"formation energy": -0.246}, "minus_measured": {"formation energy": 0.065}, "vCPU_hours": 0.22, "longest_run": "The learned potentials MACE-MPA-0, PET-MAD, PET-OMat and PET-OMATPES, relaxation in each (2 atoms): 41 s on 4 vCPUs (AMD EPYC)", "time_is_shared_with": ["PET-MAD", "PET-OMATPES", "PET-OMat"]}, {"method": "PET-MAD (a learned potential that was trained on r²SCAN), at its own relaxed structure and not DFT's", "program": "UPET 0.3.1; MACE 0.3.16; ASE 3.30", "values": {"formation energy": -0.377}, "minus_measured": {"formation energy": -0.066}, "vCPU_hours": 0.22, "longest_run": "The learned potentials MACE-MPA-0, PET-MAD, PET-OMat and PET-OMATPES, relaxation in each (2 atoms): 41 s on 4 vCPUs (AMD EPYC)", "time_is_shared_with": ["PET-OMATPES", "PET-OMat", "MACE-MPA-0"]}, {"method": "PET-OMat (a learned potential that was trained on PBE), at its own relaxed structure and not DFT's", "program": "UPET 0.3.1; MACE 0.3.16; ASE 3.30", "values": {"formation energy": -0.234}, "minus_measured": {"formation energy": 0.077}, "vCPU_hours": 0.22, "longest_run": "The learned potentials MACE-MPA-0, PET-MAD, PET-OMat and PET-OMATPES, relaxation in each (2 atoms): 41 s on 4 vCPUs (AMD EPYC)", "time_is_shared_with": ["PET-MAD", "PET-OMATPES", "MACE-MPA-0"]}, {"method": "PET-OMATPES (a learned potential that was trained on r²SCAN), at its own relaxed structure and not DFT's", "program": "UPET 0.3.1; MACE 0.3.16; ASE 3.30", "values": {"formation energy": -0.39}, "minus_measured": {"formation energy": -0.079}, "vCPU_hours": 0.22, "longest_run": "The learned potentials MACE-MPA-0, PET-MAD, PET-OMat and PET-OMATPES, relaxation in each (2 atoms): 41 s on 4 vCPUs (AMD EPYC)", "time_is_shared_with": ["PET-MAD", "PET-OMat", "MACE-MPA-0"]}], "the local density approximation": [{"method": "LDA", "program": "our DFT code", "notes": ["Its PAW files were made for PBE, and in tests two programs' LDA formation energies typically differed by 0.01 eV per atom, and by 0.02 in oxides."], "values": {"formation energy": -0.205}, "minus_measured": {"formation energy": 0.106}, "vCPU_hours": 0.12, "longest_run": "Our DFT code, LDA relaxation (2 atoms, 16×16×16 k-mesh, 3 steps): 40 s on 4 vCPUs (Intel Xeon)"}], "GGAs": [{"method": "AM05", "program": "VASP 6.6.1", "values": {"formation energy": -0.219}, "minus_measured": {"formation energy": 0.092}}, {"method": "BLYP", "program": "our DFT code", "values": {"formation energy": -0.284}, "minus_measured": {"formation energy": 0.027}, "vCPU_hours": 0.13, "longest_run": "Our DFT code, BLYP relaxation (2 atoms, 15×15×15 k-mesh, 4 steps): 40 s on 4 vCPUs (Intel Xeon)"}, {"method": "PBE", "program": "VASP 6.6.1", "values": {"formation energy": -0.245}, "minus_measured": {"formation energy": 0.066}}, {"method": "PBE", "program": "our DFT code", "values": {"formation energy": -0.244}, "minus_measured": {"formation energy": 0.067}, "vCPU_hours": 0.061, "longest_run": "Our DFT code, PBE relaxation (2 atoms, 12×12×12 k-mesh, 5 steps): 16 s on 4 vCPUs (Intel Xeon)"}, {"method": "PBEsol", "program": "our DFT code", "values": {"formation energy": -0.199}, "minus_measured": {"formation energy": 0.112}, "vCPU_hours": 0.11, "longest_run": "Our DFT code, PBEsol relaxation (2 atoms, 16×16×16 k-mesh, 3 steps): 49 s on 4 vCPUs (Intel Xeon)"}, {"method": "PBEsol", "program": "VASP 6.6.1", "values": {"formation energy": -0.201}, "minus_measured": {"formation energy": 0.11}}, {"method": "revPBE", "program": "our DFT code", "values": {"formation energy": -0.232}, "minus_measured": {"formation energy": 0.079}, "vCPU_hours": 0.12, "longest_run": "Our DFT code, revPBE relaxation (2 atoms, 12×12×12 k-mesh, 5 steps): 38 s on 4 vCPUs (Intel Xeon)"}, {"method": "RPBE", "program": "our DFT code", "values": {"formation energy": -0.231}, "minus_measured": {"formation energy": 0.08}, "vCPU_hours": 0.11, "longest_run": "Our DFT code, RPBE relaxation (2 atoms, 12×12×12 k-mesh, 5 steps): 37 s on 4 vCPUs (Intel Xeon)"}], "GGAs with dispersion forces": [{"method": "BEEF-vdW", "program": "VASP 6.6.1", "values": {"formation energy": -0.231}, "minus_measured": {"formation energy": 0.08}}, {"method": "optB86b-vdW", "program": "VASP 6.6.1", "values": {"formation energy": -0.202}, "minus_measured": {"formation energy": 0.109}}, {"method": "optB88-vdW", "program": "VASP 6.6.1", "values": {"formation energy": -0.228}, "minus_measured": {"formation energy": 0.083}}, {"method": "PBE+D3", "program": "our DFT code", "values": {"formation energy": -0.176}, "minus_measured": {"formation energy": 0.135}, "vCPU_hours": 0.057, "longest_run": "Our DFT code, PBE+D3 relaxation (2 atoms, 12×12×12 k-mesh, 4 steps): 11 s on 4 vCPUs (Intel Xeon)"}, {"method": "rev-vdW-DF2", "program": "VASP 6.6.1", "values": {"formation energy": -0.21}, "minus_measured": {"formation energy": 0.101}}, {"method": "revPBE+D3", "program": "our DFT code", "values": {"formation energy": -0.128}, "minus_measured": {"formation energy": 0.183}, "vCPU_hours": 0.071, "longest_run": "Our DFT code, revPBE+D3 relaxation (2 atoms, 16×16×16 k-mesh, 3 steps): 18 s on 4 vCPUs (Intel Xeon)"}, {"method": "rVV10", "program": "VASP 6.6.1", "values": {"formation energy": -0.201}, "minus_measured": {"formation energy": 0.11}}, {"method": "vdW-DF-cx", "program": "VASP 6.6.1", "values": {"formation energy": -0.179}, "minus_measured": {"formation energy": 0.132}}, {"method": "vdW-DF2", "program": "VASP 6.6.1", "values": {"formation energy": -0.237}, "minus_measured": {"formation energy": 0.074}}, {"method": "vdW-DF3-opt2", "program": "VASP 6.6.1", "values": {"formation energy": -0.206}, "minus_measured": {"formation energy": 0.105}}, {"method": "BEEF-vdW, with its ensemble's spread", "program": "VASP 6.6.1", "relaxed_again_from": "r²SCAN+rVV10", "uncertainty_of_the_calculation": {"formation energy": 0.06}, "values": {"formation energy": -0.231}, "minus_measured": {"formation energy": 0.08}}], "meta-GGAs": [{"method": "LAK", "program": "VASP 6.6.1", "values": {"formation energy": -0.452}, "minus_measured": {"formation energy": -0.141}}, {"method": "MS2", "program": "VASP 6.6.1", "values": {"formation energy": -0.238}, "minus_measured": {"formation energy": 0.073}}, {"method": "revTPSS", "program": "VASP 6.6.1", "notes": ["In our tests this functional took one or more elements, which it isn't run on, to energies that seem too low by over 0.1 eV per atom. A compound could do the same."], "values": {"formation energy": -0.186}, "minus_measured": {"formation energy": 0.125}}, {"method": "r²SCAN", "program": "our DFT code", "values": {"formation energy": -0.39, "cohesive energy": 3.02}, "minus_measured": {"formation energy": -0.079, "cohesive energy": -0.06}, "vCPU_hours": 0.1, "longest_run": "Our DFT code, r²SCAN relaxation (2 atoms, 16×16×16 k-mesh, 2 steps): 32 s on 4 vCPUs (Intel Xeon)", "notes_on_the_results": {"notes": ["Its formation energy is from tetragonal In (space group I4/mmm) and black As (space group Cmce, not its usual form)."]}}, {"method": "r²SCAN", "program": "VASP 6.6.1", "values": {"formation energy": -0.391, "cohesive energy": 3.02}, "minus_measured": {"formation energy": -0.08, "cohesive energy": -0.06}, "notes_on_the_results": {"notes": ["Its formation energy is from tetragonal In (space group I4/mmm) and black As (space group Cmce, not its usual form)."]}}, {"method": "r²SCAN", "program": "ABINIT 10.8.3", "values": {"formation energy": -0.388}, "minus_measured": {"formation energy": -0.077}, "notes_on_the_results": {"notes": ["Its formation energy is from fcc In (space group Fm-3m) and black As (space group Cmce, not its usual form)."]}}, {"method": "r²SCAN+D3", "program": "our DFT code", "values": {"formation energy": -0.371}, "minus_measured": {"formation energy": -0.06}, "vCPU_hours": 0.1, "longest_run": "Our DFT code, r²SCAN+D3 relaxation (2 atoms, 12×12×12 k-mesh, 4 steps): 51 s on 4 vCPUs (Intel Xeon)"}, {"method": "r²SCAN+D4", "program": "our DFT code", "values": {"formation energy": -0.378}, "minus_measured": {"formation energy": -0.067}, "vCPU_hours": 0.089, "longest_run": "Our DFT code, r²SCAN+D4 relaxation (2 atoms, 12×12×12 k-mesh, 4 steps): 42 s on 4 vCPUs (Intel Xeon)"}, {"method": "r²SCAN+rVV10", "program": "our DFT code", "values": {"formation energy": -0.36, "cohesive energy": 3.21}, "minus_measured": {"formation energy": -0.049, "cohesive energy": 0.13}, "vCPU_hours": 0.073, "longest_run": "Our DFT code, r²SCAN+rVV10 relaxation (2 atoms, 12×12×12 k-mesh, 4 steps): 22 s on 4 vCPUs (Intel Xeon)"}, {"method": "SCAN", "program": "VASP 6.6.1", "values": {"formation energy": -0.33}, "minus_measured": {"formation energy": -0.019}}], "hybrid functionals": [{"method": "B3LYP", "program": "our DFT code", "values": {"formation energy": -0.387}, "minus_measured": {"formation energy": -0.076}, "vCPU_hours": 0.43, "longest_run": "Our DFT code, B3LYP relaxation (2 atoms, 9×9×9 k-mesh, 4 steps): 76 s on 16 vCPUs (Intel Xeon)"}, {"method": "HSE06", "program": "our DFT code", "values": {"formation energy": -0.348}, "minus_measured": {"formation energy": -0.037}, "vCPU_hours": 0.62, "longest_run": "Our DFT code, HSE06 single point with band energies (2 atoms, 7×7×7 k-mesh, bands at 2 k-points): 58 s on 16 vCPUs (Intel Xeon)"}, {"method": "HSE06", "program": "VASP 6.6.1", "values": {"formation energy": -0.358}, "minus_measured": {"formation energy": -0.047}}, {"method": "HSE06+D3", "program": "our DFT code", "values": {"formation energy": -0.287}, "minus_measured": {"formation energy": 0.024}, "vCPU_hours": 0.55, "longest_run": "Our DFT code, HSE06+D3 relaxation (2 atoms, 5×5×5 k-mesh, 4 steps): 66 s on 16 vCPUs (Intel Xeon)"}, {"method": "HSEsol", "program": "our DFT code", "values": {"formation energy": -0.341}, "minus_measured": {"formation energy": -0.03}, "vCPU_hours": 0.56, "longest_run": "Our DFT code, HSEsol relaxation (2 atoms, 9×9×9 k-mesh, 4 steps): 85 s on 16 vCPUs (Intel Xeon)"}, {"method": "PBE0", "program": "our DFT code", "values": {"formation energy": -0.366}, "minus_measured": {"formation energy": -0.055}, "vCPU_hours": 0.67, "longest_run": "Our DFT code, PBE0 relaxation (2 atoms, 9×9×9 k-mesh, 4 steps): 82 s on 16 vCPUs (Intel Xeon)"}, {"method": "r²SCAN0", "program": "our DFT code", "values": {"formation energy": -0.466}, "minus_measured": {"formation energy": -0.155}, "vCPU_hours": 0.54, "longest_run": "Our DFT code, r²SCAN0 relaxation (2 atoms, 9×9×9 k-mesh, 4 steps): 83 s on 16 vCPUs (Intel Xeon)"}, {"method": "r²SCANh", "program": "our DFT code", "values": {"formation energy": -0.42}, "minus_measured": {"formation energy": -0.109}, "vCPU_hours": 0.5, "longest_run": "Our DFT code, r²SCANh relaxation (2 atoms, 9×9×9 k-mesh, 4 steps): 62 s on 16 vCPUs (Intel Xeon)"}], "the RPA": [{"method": "RPA", "program": "VASP 6.6.1", "structure_from": "r²SCAN+rVV10", "uncertainty_of_the_calculation": {"formation energy": 0.03}, "notes": ["The RPA's orbitals, r²SCAN's and not PBEsol's, were chosen here partly because they matched measured energies and volumes slightly better, in tests that may have included this crystal."], "values": {"formation energy": -0.31}, "minus_measured": {"formation energy": 0.0}}], "quantum Monte Carlo and coupled clusters": [{"method": "AFQMC", "program": "Our DFT code; VASP 6.6.1", "structure_from": "r²SCAN+rVV10", "uncertainty_of_the_calculation": {"cohesive energy": 0.1}, "notes": ["Our DFT code calculated the energy by auxiliary-field quantum Monte Carlo (AFQMC) for the structure that r²SCAN+rVV10 relaxed, in a supercell of 8 atoms at one k-point, with a basis made from PBEsol's orbitals. VASP carried it to the infinite crystal by the random-phase approximation (RPA) on Hartree–Fock orbitals."], "values": {"cohesive energy": 3.1}, "minus_measured": {"cohesive energy": 0.02}}]}, "without_a_value": [{"methods": ["r²SCAN-L in VASP"], "why": "Our set-up doesn't run it."}, {"methods": ["OFR2 in VASP"], "why": "Our set-up doesn't run it."}, {"methods": ["diffusion Monte Carlo on cohesion, using Quantum ESPRESSO 7.5 only for DFT steps"], "why": "It gave no result. The calculation failed on InAs in F-43m. It has almost no gap in LDA, whose orbitals this tool takes, and the tool is set up only for a clear one."}], "notes_on_the_results": {"notes_on_several_methods": [{"methods": ["PBE+D3", "revPBE+D3", "rVV10", "r²SCAN+D3", "r²SCAN+D4", "HSE06+D3"], "note": "Its formation energy is from fcc In (space group Fm-3m, not its usual form) and grey As (space group R-3m)."}]}}